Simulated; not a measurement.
{"formula": "Ag5SbS4", "space_group": "Cmc2_1", "property": "cell", "units": {"volume": "Å³ per atom", "a": "Å", "b": "Å", "c": "Å"}, "notes": ["The measured volume is a single paper's, mostly at room temperature, and other papers' can differ from it by 1 or 2%.", "A calculated cell leaves out zero-point and thermal expansion, unless its method names them.", "The starting structure is a measured one from the Crystallography Open Database, with 20 atoms in the primitive cell.", "A method without structure_from relaxed the crystal itself. Its time sums all of its runs on this crystal, with any search of magnetic orders. A method with structure_from starts from that ground state, whose runs its time leaves out, and so does one with relaxed_again_from, which then relaxes the crystal by its own method. Runs on elements and free atoms, which many crystals share, are mostly left out too. Machines differ, so like runs' times can differ severalfold. K-points are counted before symmetry."], "caution": "Some of these results are doubtful; see the notes after them.", "measured": [{"quantity": "volume", "value": 20.8, "conditions": "at an unlisted temperature", "source": "Leitl et al., Mineralogical Magazine, 2009; COD 9013429"}, {"quantity": "a", "value": 7.833, "conditions": "at an unlisted temperature", "source": "Leitl et al., Mineralogical Magazine, 2009; COD 9013429"}, {"quantity": "b", "value": 12.458, "conditions": "at an unlisted temperature", "source": "Leitl et al., Mineralogical Magazine, 2009; COD 9013429"}, {"quantity": "c", "value": 8.527, "conditions": "at an unlisted temperature", "source": "Leitl et al., Mineralogical Magazine, 2009; COD 9013429"}], "calculated": {"the local density approximation": [{"method": "LDA", "program": "our DFT code", "caution": "Some of these results are doubtful; see the notes after them.", "values": {"volume": 18.95, "a": 7.562, "b": 12.241, "c": 8.187}, "minus_measured": {"volume": -1.85, "a": -0.271, "b": -0.217, "c": -0.34}, "volume_above_measured_percent": -8.9, "vCPU_hours": 0.75, "longest_run": "Our DFT code, LDA single point with band energies (20 atoms, 60 k-points, bands at 24 k-points): 69 s on 4 vCPUs (Intel Xeon)"}], "GGAs": [{"method": "AM05", "program": "VASP 6.6.1", "values": {"volume": 20.46, "a": 7.661, "b": 12.184, "c": 8.766}, "minus_measured": {"volume": -0.34, "a": -0.172, "b": -0.274, "c": 0.239}, "volume_above_measured_percent": -1.7}, {"method": "BLYP", "program": "our DFT code", "caution": "Some of these results are doubtful; see the notes after them.", "values": {"volume": 26.4, "a": 7.674, "b": 13.365, "c": 10.296}, "minus_measured": {"volume": 5.6, "a": -0.159, "b": 0.907, "c": 1.769}, "volume_above_measured_percent": 26.9, "vCPU_hours": 0.71, "longest_run": "Our DFT code, BLYP single point (20 atoms, 128 k-points): 83 s on 4 vCPUs (Intel Xeon)"}, {"method": "PBE", "program": "VASP 6.6.1", "values": {"volume": 22.31, "a": 7.736, "b": 12.53, "c": 9.206}, "minus_measured": {"volume": 1.51, "a": -0.097, "b": 0.072, "c": 0.679}, "volume_above_measured_percent": 7.2}, {"method": "PBE", "program": "our DFT code", "values": {"volume": 22.33, "a": 7.729, "b": 12.53, "c": 9.223}, "minus_measured": {"volume": 1.53, "a": -0.104, "b": 0.072, "c": 0.696}, "volume_above_measured_percent": 7.3, "vCPU_hours": 0.44, "longest_run": "Our DFT code, PBE single point (20 atoms, 128 k-points): 58 s on 4 vCPUs (Intel Xeon)"}, {"method": "PBEsol", "program": "our DFT code", "values": {"volume": 19.99, "a": 7.687, "b": 12.136, "c": 8.573}, "minus_measured": {"volume": -0.81, "a": -0.146, "b": -0.322, "c": 0.046}, "volume_above_measured_percent": -3.9, "vCPU_hours": 0.43, "longest_run": "Our DFT code, PBEsol single point with band energies (20 atoms, 60 k-points, bands at 11 k-points): 55 s on 4 vCPUs (Intel Xeon)"}, {"method": "PBEsol", "program": "VASP 6.6.1", "values": {"volume": 19.78, "a": 7.686, "b": 12.303, "c": 8.366}, "minus_measured": {"volume": -1.02, "a": -0.147, "b": -0.155, "c": -0.161}, "volume_above_measured_percent": -4.9}, {"method": "revPBE", "program": "our DFT code", "caution": "Some of these results are doubtful; see the notes after them.", "values": {"volume": 24.57, "a": 7.65, "b": 12.982, "c": 9.896}, "minus_measured": {"volume": 3.77, "a": -0.183, "b": 0.524, "c": 1.369}, "volume_above_measured_percent": 18.1, "vCPU_hours": 0.57, "longest_run": "Our DFT code, revPBE single point (20 atoms, 128 k-points): 71 s on 4 vCPUs (Intel Xeon)"}, {"method": "RPBE", "program": "our DFT code", "caution": "Some of these results are doubtful; see the notes after them.", "values": {"volume": 25.48, "a": 7.632, "b": 13.173, "c": 10.139}, "minus_measured": {"volume": 4.68, "a": -0.201, "b": 0.715, "c": 1.612}, "volume_above_measured_percent": 22.5, "vCPU_hours": 0.67, "longest_run": "Our DFT code, RPBE single point (20 atoms, 128 k-points): 74 s on 4 vCPUs (Intel Xeon)"}], "GGAs with dispersion forces": [{"method": "BEEF-vdW", "program": "VASP 6.6.1", "values": {"volume": 22.93, "a": 7.907, "b": 12.652, "c": 9.169}, "minus_measured": {"volume": 2.13, "a": 0.074, "b": 0.194, "c": 0.642}, "volume_above_measured_percent": 10.2}, {"method": "optB86b-vdW", "program": "VASP 6.6.1", "values": {"volume": 20.55, "a": 7.825, "b": 12.313, "c": 8.53}, "minus_measured": {"volume": -0.25, "a": -0.008, "b": -0.145, "c": 0.003}, "volume_above_measured_percent": -1.2}, {"method": "optB88-vdW", "program": "VASP 6.6.1", "values": {"volume": 21.41, "a": 7.855, "b": 12.391, "c": 8.797}, "minus_measured": {"volume": 0.61, "a": 0.022, "b": -0.067, "c": 0.27}, "volume_above_measured_percent": 2.9}, {"method": "PBE+D3", "program": "our DFT code", "values": {"volume": 20.02, "a": 7.761, "b": 12.302, "c": 8.388}, "minus_measured": {"volume": -0.78, "a": -0.072, "b": -0.156, "c": -0.139}, "volume_above_measured_percent": -3.7, "vCPU_hours": 0.5, "longest_run": "Our DFT code, PBE+D3 single point with band energies (20 atoms, 60 k-points, bands at 15 k-points): 65 s on 4 vCPUs (Intel Xeon)"}, {"method": "rev-vdW-DF2", "program": "VASP 6.6.1", "values": {"volume": 20.82, "a": 7.816, "b": 12.312, "c": 8.653}, "minus_measured": {"volume": 0.02, "a": -0.017, "b": -0.146, "c": 0.126}, "volume_above_measured_percent": 0.1}, {"method": "revPBE+D3", "program": "our DFT code", "values": {"volume": 19.44, "a": 7.768, "b": 12.189, "c": 8.212}, "minus_measured": {"volume": -1.36, "a": -0.065, "b": -0.269, "c": -0.315}, "volume_above_measured_percent": -6.6, "vCPU_hours": 0.72, "longest_run": "Our DFT code, revPBE+D3 single point with band energies (20 atoms, 60 k-points, bands at 25 k-points): 66 s on 4 vCPUs (Intel Xeon)"}, {"method": "rVV10", "program": "VASP 6.6.1", "values": {"volume": 21.86, "a": 7.901, "b": 12.507, "c": 8.85}, "minus_measured": {"volume": 1.06, "a": 0.068, "b": 0.049, "c": 0.323}, "volume_above_measured_percent": 5.1}, {"method": "vdW-DF-cx", "program": "VASP 6.6.1", "values": {"volume": 19.96, "a": 7.777, "b": 12.287, "c": 8.356}, "minus_measured": {"volume": -0.84, "a": -0.056, "b": -0.171, "c": -0.171}, "volume_above_measured_percent": -4.0}, {"method": "vdW-DF2", "program": "VASP 6.6.1", "values": {"volume": 25.23, "a": 7.987, "b": 13.012, "c": 9.711}, "minus_measured": {"volume": 4.43, "a": 0.154, "b": 0.554, "c": 1.184}, "volume_above_measured_percent": 21.3}, {"method": "vdW-DF3-opt2", "program": "VASP 6.6.1", "values": {"volume": 20.59, "a": 7.808, "b": 12.304, "c": 8.573}, "minus_measured": {"volume": -0.21, "a": -0.025, "b": -0.154, "c": 0.046}, "volume_above_measured_percent": -1.0}], "meta-GGAs": [{"method": "LAK", "program": "VASP 6.6.1", "values": {"volume": 23.54, "a": 7.946, "b": 12.773, "c": 9.279}, "minus_measured": {"volume": 2.74, "a": 0.113, "b": 0.315, "c": 0.752}, "volume_above_measured_percent": 13.2}, {"method": "MS2", "program": "VASP 6.6.1", "caution": "Some of these results are doubtful; see the notes after them.", "values": {"volume": 20.3, "a": 7.76, "b": 12.42, "c": 8.424}, "minus_measured": {"volume": -0.5, "a": -0.073, "b": -0.038, "c": -0.103}, "volume_above_measured_percent": -2.4}, {"method": "OFR2", "program": "VASP 6.6.1", "values": {"volume": 20.54, "a": 7.73, "b": 12.225, "c": 8.695}, "minus_measured": {"volume": -0.26, "a": -0.103, "b": -0.233, "c": 0.168}, "volume_above_measured_percent": -1.3}, {"method": "r²SCAN", "program": "our DFT code", "values": {"volume": 21.25, "a": 7.79, "b": 12.387, "c": 8.811}, "minus_measured": {"volume": 0.45, "a": -0.043, "b": -0.071, "c": 0.284}, "volume_above_measured_percent": 2.2, "vCPU_hours": 0.3, "longest_run": "Our DFT code, r²SCAN single point (20 atoms, 96 k-points): 47 s on 4 vCPUs (AMD EPYC)"}, {"method": "r²SCAN", "program": "VASP 6.6.1", "values": {"volume": 21.26, "a": 7.793, "b": 12.394, "c": 8.803}, "minus_measured": {"volume": 0.46, "a": -0.04, "b": -0.064, "c": 0.276}, "volume_above_measured_percent": 2.2}, {"method": "r²SCAN", "program": "ABINIT 10.8.3", "values": {"volume": 21.22, "a": 7.79, "b": 12.395, "c": 8.79}, "minus_measured": {"volume": 0.42, "a": -0.043, "b": -0.063, "c": 0.263}, "volume_above_measured_percent": 2.0}, {"method": "r²SCAN+D3", "program": "our DFT code", "values": {"volume": 20.48, "a": 7.772, "b": 12.308, "c": 8.564}, "minus_measured": {"volume": -0.32, "a": -0.061, "b": -0.15, "c": 0.037}, "volume_above_measured_percent": -1.5, "vCPU_hours": 0.42, "longest_run": "Our DFT code, r²SCAN+D3 single point (20 atoms, 90 k-points): 60 s on 4 vCPUs (Intel Xeon)"}, {"method": "r²SCAN+D4", "program": "our DFT code", "values": {"volume": 20.69, "a": 7.778, "b": 12.322, "c": 8.634}, "minus_measured": {"volume": -0.11, "a": -0.055, "b": -0.136, "c": 0.107}, "volume_above_measured_percent": -0.6, "vCPU_hours": 0.37, "longest_run": "Our DFT code, r²SCAN+D4 single point (20 atoms, 90 k-points): 58 s on 4 vCPUs (Intel Xeon)"}, {"method": "r²SCAN+rVV10", "program": "our DFT code", "values": {"volume": 20.56, "a": 7.783, "b": 12.312, "c": 8.58}, "minus_measured": {"volume": -0.24, "a": -0.05, "b": -0.146, "c": 0.053}, "volume_above_measured_percent": -1.2, "vCPU_hours": 0.42, "longest_run": "Our DFT code, r²SCAN+rVV10 single point with band energies (20 atoms, 36 k-points, bands at 7 k-points): 44 s on 4 vCPUs (Intel Xeon)"}, {"method": "r²SCAN-L", "program": "VASP 6.6.1", "values": {"volume": 21.54, "a": 7.849, "b": 12.401, "c": 8.85}, "minus_measured": {"volume": 0.74, "a": 0.016, "b": -0.057, "c": 0.323}, "volume_above_measured_percent": 3.5}, {"method": "SCAN", "program": "VASP 6.6.1", "values": {"volume": 21.12, "a": 7.751, "b": 12.356, "c": 8.82}, "minus_measured": {"volume": 0.32, "a": -0.082, "b": -0.102, "c": 0.293}, "volume_above_measured_percent": 1.5}], "hybrid functionals": [{"method": "B3LYP", "program": "our DFT code", "caution": "Some of these results are doubtful; see the notes after them.", "values": {"volume": 25.8, "a": 7.654, "b": 13.285, "c": 10.149}, "minus_measured": {"volume": 5.0, "a": -0.179, "b": 0.827, "c": 1.622}, "volume_above_measured_percent": 24.0, "vCPU_hours": 3.1, "longest_run": "Our DFT code, B3LYP relaxation (20 atoms, 3×3×3 k-mesh, 9 steps): 4.2 min on 16 vCPUs (AMD EPYC)"}, {"method": "HSE06", "program": "our DFT code", "values": {"volume": 21.95, "a": 7.766, "b": 12.533, "c": 9.02}, "minus_measured": {"volume": 1.15, "a": -0.067, "b": 0.075, "c": 0.493}, "volume_above_measured_percent": 5.5, "vCPU_hours": 1.4, "longest_run": "Our DFT code, HSE06 single point with band energies (20 atoms, 45 k-points, bands at 1 k-point): 92 s on 16 vCPUs (AMD EPYC)"}, {"method": "HSE06", "program": "VASP 6.6.1", "values": {"volume": 22.39, "a": 7.709, "b": 12.659, "c": 9.178}, "minus_measured": {"volume": 1.59, "a": -0.124, "b": 0.201, "c": 0.651}, "volume_above_measured_percent": 7.6}, {"method": "HSE06+D3", "program": "our DFT code", "values": {"volume": 19.8, "a": 7.72, "b": 12.258, "c": 8.37}, "minus_measured": {"volume": -1.0, "a": -0.113, "b": -0.2, "c": -0.157}, "volume_above_measured_percent": -4.8, "vCPU_hours": 1.8, "longest_run": "Our DFT code, HSE06+D3 relaxation (20 atoms, 3×3×3 k-mesh, 9 steps): 2.5 min on 16 vCPUs (AMD EPYC)"}, {"method": "HSEsol", "program": "our DFT code", "values": {"volume": 20.47, "a": 7.693, "b": 12.287, "c": 8.662}, "minus_measured": {"volume": -0.33, "a": -0.14, "b": -0.171, "c": 0.135}, "volume_above_measured_percent": -1.6, "vCPU_hours": 4.8, "longest_run": "Our DFT code, HSEsol relaxation (20 atoms, 3×3×3 k-mesh, 6 steps): 9.9 min on 16 vCPUs (AMD EPYC)"}, {"method": "PBE0", "program": "our DFT code", "values": {"volume": 21.86, "a": 7.77, "b": 12.522, "c": 8.988}, "minus_measured": {"volume": 1.06, "a": -0.063, "b": 0.064, "c": 0.461}, "volume_above_measured_percent": 5.1, "vCPU_hours": 1.9, "longest_run": "Our DFT code, PBE0 relaxation (20 atoms, 3×3×3 k-mesh, 6 steps): 3.2 min on 16 vCPUs (AMD EPYC)"}, {"method": "r²SCAN0", "program": "our DFT code", "values": {"volume": 21.4, "a": 7.796, "b": 12.47, "c": 8.806}, "minus_measured": {"volume": 0.6, "a": -0.037, "b": 0.012, "c": 0.279}, "volume_above_measured_percent": 2.9, "vCPU_hours": 2.1, "longest_run": "Our DFT code, r²SCAN0 relaxation (20 atoms, 3×3×3 k-mesh, 6 steps): 3.9 min on 16 vCPUs (Intel Xeon)"}, {"method": "r²SCANh", "program": "our DFT code", "values": {"volume": 21.32, "a": 7.79, "b": 12.431, "c": 8.808}, "minus_measured": {"volume": 0.52, "a": -0.043, "b": -0.027, "c": 0.281}, "volume_above_measured_percent": 2.5, "vCPU_hours": 1.5, "longest_run": "Our DFT code, r²SCANh single point with band energies (20 atoms, 45 k-points, bands at 2 k-points): 2.1 min on 16 vCPUs (Intel Xeon)"}]}, "without_a_value": [{"methods": ["revTPSS in VASP"], "why": "It gave no result. It was stopped before it finished."}], "notes_on_the_results": {"notes_on_several_methods": [{"methods": ["LDA", "BLYP", "revPBE", "RPBE", "MS2", "B3LYP"], "note": "Its relaxation moved far from the starting structure, so its bonding may differ from the real crystal's."}]}}